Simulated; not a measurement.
{"formula": "YOs2", "space_group": "P6_3/mmc", "property": "formation and cohesive energy", "units": {"formation energy": "eV per atom", "cohesive energy": "eV per atom"}, "notes": ["A measured enthalpy of formation is usually for about 298 K, and from the elements in their standard states. It includes zero-point motion and the heat that the compound and its elements take up from 0 K, which a calculated formation energy leaves out.", "The starting structure is a calculated one from the Materials Project, with 12 atoms in the primitive cell.", "Each ground state has the lowest of a few collinear magnetic orders, which needn't be the real crystal's.", "A method without structure_from relaxed the crystal itself. Its time sums all of its runs on this crystal, with any search of magnetic orders. A method with structure_from starts from that ground state, whose runs its time leaves out, and so does one with relaxed_again_from, which then relaxes the crystal by its own method. Runs on elements and free atoms, which many crystals share, are mostly left out too. Machines differ, so like runs' times can differ severalfold. K-points are counted before symmetry."], "measured": [{"quantity": "enthalpy of formation", "value": -0.257, "conditions": "give or take 0.029, by direct-synthesis calorimetry, taken here to be of the form with space group P6_3/mmc", "source": "Selhaoui and Kleppa, Journal de Chimie Physique et de Physico-Chimie Biologique, 1993"}, {"quantity": "cohesive energy", "value": 7.18, "conditions": "as an enthalpy, which we made from the first enthalpy of formation above and the elements' measured enthalpies of atomisation at 298 K", "source": "for the elements, Li, A Compendium of Geochemistry, 2000, Table I-2, mostly from the NBS tables of 1982", "remark": "Vibrations, and the free atoms' spin–orbit coupling, usually put such a value below the cohesive energy that is calculated without them, most of all with light or with heavy elements."}], "calculated": {"learned potentials": [{"method": "MACE-MPA-0 (a learned potential that was trained on PBE), at its own relaxed structure and not DFT's", "program": "UPET 0.3.1; MACE 0.3.16; ASE 3.30", "values": {"formation energy": -0.302}, "minus_measured": {"formation energy": -0.045}, "vCPU_hours": 0.3, "longest_run": "The learned potentials MACE-MPA-0, PET-MAD, PET-OMat and PET-OMATPES, relaxation in each (16 atoms): 40 s on 4 vCPUs (AMD EPYC)", "time_is_shared_with": ["PET-MAD", "PET-OMATPES", "PET-OMat"]}, {"method": "PET-MAD (a learned potential that was trained on r²SCAN), at its own relaxed structure and not DFT's", "program": "UPET 0.3.1; MACE 0.3.16; ASE 3.30", "values": {"formation energy": -0.347}, "minus_measured": {"formation energy": -0.09}, "vCPU_hours": 0.3, "longest_run": "The learned potentials MACE-MPA-0, PET-MAD, PET-OMat and PET-OMATPES, relaxation in each (16 atoms): 40 s on 4 vCPUs (AMD EPYC)", "time_is_shared_with": ["PET-OMATPES", "PET-OMat", "MACE-MPA-0"]}, {"method": "PET-OMat (a learned potential that was trained on PBE), at its own relaxed structure and not DFT's", "program": "UPET 0.3.1; MACE 0.3.16; ASE 3.30", "values": {"formation energy": -0.319}, "minus_measured": {"formation energy": -0.062}, "vCPU_hours": 0.3, "longest_run": "The learned potentials MACE-MPA-0, PET-MAD, PET-OMat and PET-OMATPES, relaxation in each (16 atoms): 40 s on 4 vCPUs (AMD EPYC)", "time_is_shared_with": ["PET-MAD", "PET-OMATPES", "MACE-MPA-0"]}, {"method": "PET-OMATPES (a learned potential that was trained on r²SCAN), at its own relaxed structure and not DFT's", "program": "UPET 0.3.1; MACE 0.3.16; ASE 3.30", "values": {"formation energy": -0.374}, "minus_measured": {"formation energy": -0.117}, "vCPU_hours": 0.3, "longest_run": "The learned potentials MACE-MPA-0, PET-MAD, PET-OMat and PET-OMATPES, relaxation in each (16 atoms): 40 s on 4 vCPUs (AMD EPYC)", "time_is_shared_with": ["PET-MAD", "PET-OMat", "MACE-MPA-0"]}], "the local density approximation": [{"method": "LDA", "program": "our DFT code", "notes": ["Its PAW files were made for PBE, and in tests two programs' LDA formation energies typically differed by 0.01 eV per atom, and by 0.02 in oxides."], "values": {"formation energy": -0.295}, "minus_measured": {"formation energy": -0.038}, "magnetic_order": "none", "vCPU_hours": 0.56, "longest_run": "Our DFT code, LDA single point (12 atoms, 196 k-points, spin-polarised, light settings): 64 s on 4 vCPUs (Intel Xeon)"}], "GGAs": [{"method": "BLYP", "program": "our DFT code", "values": {"formation energy": -0.437}, "minus_measured": {"formation energy": -0.18}, "magnetic_order": "none", "vCPU_hours": 0.84, "longest_run": "Our DFT code, BLYP single point (12 atoms, 196 k-points, spin-polarised, light settings): 54 s on 4 vCPUs (Intel Xeon)"}, {"method": "PBE", "program": "VASP 6.6.1", "values": {"formation energy": -0.302}, "minus_measured": {"formation energy": -0.045}, "magnetic_order": "none"}, {"method": "PBE", "program": "our DFT code", "values": {"formation energy": -0.298}, "minus_measured": {"formation energy": -0.041}, "magnetic_order": "none", "vCPU_hours": 0.78, "longest_run": "Our DFT code, PBE single point (12 atoms, 196 k-points, spin-polarised, light settings): 48 s on 4 vCPUs (Intel Xeon)"}, {"method": "PBEsol", "program": "our DFT code", "values": {"formation energy": -0.274}, "minus_measured": {"formation energy": -0.017}, "magnetic_order": "none", "vCPU_hours": 0.73, "longest_run": "Our DFT code, PBEsol single point (12 atoms, 196 k-points, spin-polarised, light settings): 61 s on 4 vCPUs (Intel Xeon)"}, {"method": "PBEsol", "program": "VASP 6.6.1", "values": {"formation energy": -0.28}, "minus_measured": {"formation energy": -0.023}, "magnetic_order": "none"}, {"method": "revPBE", "program": "our DFT code", "values": {"formation energy": -0.292}, "minus_measured": {"formation energy": -0.035}, "magnetic_order": "none", "vCPU_hours": 0.65, "longest_run": "Our DFT code, revPBE single point (12 atoms, 196 k-points, spin-polarised, light settings): 40 s on 4 vCPUs (Intel Xeon)"}, {"method": "RPBE", "program": "our DFT code", "values": {"formation energy": -0.29}, "minus_measured": {"formation energy": -0.033}, "magnetic_order": "none", "vCPU_hours": 0.76, "longest_run": "Our DFT code, RPBE single point (12 atoms, 196 k-points, spin-polarised, light settings): 46 s on 4 vCPUs (AMD EPYC)"}], "GGAs with dispersion forces": [{"method": "BEEF-vdW", "program": "VASP 6.6.1", "values": {"formation energy": -0.303}, "minus_measured": {"formation energy": -0.046}, "magnetic_order": "none"}, {"method": "optB86b-vdW", "program": "VASP 6.6.1", "values": {"formation energy": -0.32}, "minus_measured": {"formation energy": -0.063}, "magnetic_order": "none"}, {"method": "PBE+D3", "program": "our DFT code", "values": {"formation energy": -0.294}, "minus_measured": {"formation energy": -0.037}, "magnetic_order": "none", "vCPU_hours": 0.7, "longest_run": "Our DFT code, PBE+D3 single point (12 atoms, 196 k-points, spin-polarised, light settings): 59 s on 4 vCPUs (Intel Xeon)"}, {"method": "rev-vdW-DF2", "program": "VASP 6.6.1", "values": {"formation energy": -0.318}, "minus_measured": {"formation energy": -0.061}, "magnetic_order": "none"}, {"method": "revPBE+D3", "program": "our DFT code", "values": {"formation energy": -0.279}, "minus_measured": {"formation energy": -0.022}, "magnetic_order": "none", "vCPU_hours": 0.76, "longest_run": "Our DFT code, revPBE+D3 single point (12 atoms, 196 k-points, spin-polarised, light settings): 69 s on 4 vCPUs (Intel Xeon)"}, {"method": "rVV10", "program": "VASP 6.6.1", "values": {"formation energy": -0.315}, "minus_measured": {"formation energy": -0.058}, "magnetic_order": "none"}, {"method": "vdW-DF-cx", "program": "VASP 6.6.1", "values": {"formation energy": -0.298}, "minus_measured": {"formation energy": -0.041}, "magnetic_order": "none"}, {"method": "vdW-DF2", "program": "VASP 6.6.1", "values": {"formation energy": -0.435}, "minus_measured": {"formation energy": -0.178}, "magnetic_order": "none"}, {"method": "vdW-DF3-opt2", "program": "VASP 6.6.1", "values": {"formation energy": -0.318}, "minus_measured": {"formation energy": -0.061}, "magnetic_order": "none"}, {"method": "BEEF-vdW, with its ensemble's spread", "program": "VASP 6.6.1", "relaxed_again_from": "r²SCAN", "uncertainty_of_the_calculation": {"formation energy": 0.15}, "values": {"formation energy": -0.303}, "minus_measured": {"formation energy": -0.046}}], "meta-GGAs": [{"method": "LAK", "program": "VASP 6.6.1", "values": {"formation energy": -0.345}, "minus_measured": {"formation energy": -0.088}, "magnetic_order": "ferromagnetic, undecided", "notes_on_the_results": {"notes": ["Its formation energy is from hcp Y (space group P6_3/mmc, ferromagnetic in LAK, unlike the real metal) and hcp Os (space group P6_3/mmc)."]}}, {"method": "MS2", "program": "VASP 6.6.1", "values": {"formation energy": -0.238}, "minus_measured": {"formation energy": 0.019}, "magnetic_order": "none", "notes_on_the_results": {"notes": ["Its formation energy is from hcp Y (space group P6_3/mmc, ferromagnetic in MS2, unlike the real metal) and hcp Os (space group P6_3/mmc)."]}}, {"method": "revTPSS", "program": "VASP 6.6.1", "notes": ["In our tests this functional took one or more elements, which it isn't run on, to energies that seem too low by over 0.1 eV per atom. A compound could do the same."], "values": {"formation energy": -0.231}, "minus_measured": {"formation energy": 0.026}, "magnetic_order": "none"}, {"method": "r²SCAN", "program": "our DFT code", "values": {"formation energy": -0.328, "cohesive energy": 7.12}, "minus_measured": {"formation energy": -0.071, "cohesive energy": -0.06}, "magnetic_order": "none", "vCPU_hours": 1.0, "longest_run": "Our DFT code, r²SCAN single point (12 atoms, 196 k-points, spin-polarised, light settings): 38 s on 4 vCPUs (AMD EPYC)"}, {"method": "r²SCAN", "program": "VASP 6.6.1", "values": {"formation energy": -0.332, "cohesive energy": 7.07}, "minus_measured": {"formation energy": -0.075, "cohesive energy": -0.11}, "magnetic_order": "none"}, {"method": "r²SCAN", "program": "ABINIT 10.8.3", "values": {"formation energy": -0.348}, "minus_measured": {"formation energy": -0.091}, "magnetic_order": "none"}, {"method": "r²SCAN+D3", "program": "our DFT code", "values": {"formation energy": -0.329}, "minus_measured": {"formation energy": -0.072}, "magnetic_order": "none", "vCPU_hours": 1.1, "longest_run": "Our DFT code, r²SCAN+D3 single point (12 atoms, 196 k-points, spin-polarised, light settings): 62 s on 4 vCPUs (Intel Xeon)", "notes_on_the_results": {"notes": ["Its formation energy is from hcp Y (space group P6_3/mmc, ferromagnetic in r²SCAN+D3, unlike the real metal; the moments lower it by about 40 meV per atom) and hcp Os (space group P6_3/mmc)."]}}, {"method": "r²SCAN+D4", "program": "our DFT code", "values": {"formation energy": -0.324}, "minus_measured": {"formation energy": -0.067}, "magnetic_order": "none", "vCPU_hours": 1.1, "longest_run": "Our DFT code, r²SCAN+D4 single point (12 atoms, 196 k-points, spin-polarised, light settings): 64 s on 4 vCPUs (Intel Xeon)", "notes_on_the_results": {"notes": ["Its formation energy is from hcp Y (space group P6_3/mmc, ferromagnetic in r²SCAN+D4, unlike the real metal; the moments lower it by about 40 meV per atom) and hcp Os (space group P6_3/mmc)."]}}, {"method": "r²SCAN+rVV10", "program": "our DFT code", "values": {"formation energy": -0.308, "cohesive energy": 7.49}, "minus_measured": {"formation energy": -0.051, "cohesive energy": 0.31}, "magnetic_order": "none", "vCPU_hours": 1.4, "longest_run": "Our DFT code, r²SCAN+rVV10 relaxation (12 atoms, 245 k-points, spin-polarised, 6 steps): 34 s on 16 vCPUs (Intel Xeon)", "notes_on_the_results": {"notes": ["Its formation energy is from hcp Y (space group P6_3/mmc, ferromagnetic in r²SCAN+rVV10, unlike the real metal; the moments lower it by about 40 meV per atom) and hcp Os (space group P6_3/mmc)."]}}, {"method": "SCAN", "program": "VASP 6.6.1", "values": {"formation energy": -0.409}, "minus_measured": {"formation energy": -0.152}, "magnetic_order": "none", "notes_on_the_results": {"notes": ["Its formation energy is from hcp Y (space group P6_3/mmc, ferromagnetic in SCAN, unlike the real metal) and hcp Os (space group P6_3/mmc)."]}}, {"method": "r²SCAN+rVV10, corrected for spin–orbit coupling", "program": "our DFT code", "structure_from": "r²SCAN+rVV10", "spin_orbit_shift_from": {"formation energy": "r²SCAN+rVV10+SOC in our DFT code", "cohesive energy": "r²SCAN+rVV10+SOC in our DFT code"}, "values": {"formation energy": -0.336, "cohesive energy": 7.28}, "minus_measured": {"formation energy": -0.079, "cohesive energy": 0.1}, "vCPU_hours": 0.28, "longest_run": "Our DFT code, r²SCAN+rVV10+SOC single point with density of states (12 atoms, 144 k-points, 1,152-point k-mesh for the density of states): 63 s on 16 vCPUs (Intel Xeon)", "notes_on_the_results": {"notes": ["Its formation energy is from hcp Y (space group P6_3/mmc, ferromagnetic in r²SCAN+rVV10, unlike the real metal; the moments lower it by about 40 meV per atom) and hcp Os (space group P6_3/mmc)."]}}, {"method": "r²SCAN, corrected for spin–orbit coupling", "program": "our DFT code", "structure_from": "r²SCAN", "spin_orbit_shift_from": {"formation energy": "r²SCAN+SOC in our DFT code", "cohesive energy": "r²SCAN+SOC in our DFT code"}, "values": {"formation energy": -0.357, "cohesive energy": 6.91}, "minus_measured": {"formation energy": -0.1, "cohesive energy": -0.27}, "vCPU_hours": 0.12, "longest_run": "Our DFT code, r²SCAN+SOC single point with density of states (12 atoms, 144 k-points, 1,152-point k-mesh for the density of states): 26 s on 16 vCPUs (AMD EPYC)"}], "hybrid functionals": [{"method": "B3LYP", "program": "our DFT code", "values": {"formation energy": -0.438}, "minus_measured": {"formation energy": -0.181}, "magnetic_order": "ferromagnetic", "vCPU_hours": 8.5, "longest_run": "Our DFT code, B3LYP relaxation (12 atoms, 75 k-points, spin-polarised, 7 steps): 12 min on 16 vCPUs (AMD EPYC)", "notes_on_the_results": {"notes": ["Its formation energy is from hcp Y (space group P6_3/mmc, antiferromagnetic in the lowest state that our search found in B3LYP, unlike the real metal) and hcp Os (space group P6_3/mmc)."]}}, {"method": "HSE06", "program": "our DFT code", "values": {"formation energy": -0.275}, "minus_measured": {"formation energy": -0.018}, "magnetic_order": "ferromagnetic", "vCPU_hours": 9.1, "longest_run": "Our DFT code, HSE06 relaxation (12 atoms, 75 k-points, spin-polarised, 8 steps): 16 min on 16 vCPUs (Intel Xeon)", "notes_on_the_results": {"notes": ["Its formation energy is from hcp Y (space group P6_3/mmc, ferromagnetic in the lowest state that our search found in HSE06, unlike the real metal; the moments lower it by about 50 meV per atom) and hcp Os (space group P6_3/mmc)."]}}, {"method": "HSE06+D3", "program": "our DFT code", "values": {"formation energy": -0.292}, "minus_measured": {"formation energy": -0.035}, "magnetic_order": "ferromagnetic", "vCPU_hours": 8.8, "longest_run": "Our DFT code, HSE06+D3 relaxation (12 atoms, 75 k-points, spin-polarised, 8 steps): 21 min on 16 vCPUs (Intel Xeon)", "notes_on_the_results": {"notes": ["Its formation energy is from hcp Y (space group P6_3/mmc, antiferromagnetic in the lowest state that our search found in HSE06+D3, unlike the real metal) and hcp Os (space group P6_3/mmc)."]}}, {"method": "HSEsol", "program": "our DFT code", "values": {"formation energy": -0.271}, "minus_measured": {"formation energy": -0.014}, "magnetic_order": "ferromagnetic", "vCPU_hours": 7.7, "longest_run": "Our DFT code, HSEsol relaxation (12 atoms, 75 k-points, spin-polarised, 7 steps): 10 min on 16 vCPUs (Intel Xeon)", "notes_on_the_results": {"notes": ["Its formation energy is from hcp Y (space group P6_3/mmc, ferromagnetic in the lowest state that our search found in HSEsol, unlike the real metal) and hcp Os (space group P6_3/mmc)."]}}, {"method": "PBE0", "program": "our DFT code", "values": {"formation energy": -0.274}, "minus_measured": {"formation energy": -0.017}, "magnetic_order": "none", "vCPU_hours": 6.5, "longest_run": "Our DFT code, PBE0 relaxation (12 atoms, 75 k-points, spin-polarised, 6 steps): 7.2 min on 16 vCPUs (AMD EPYC)", "notes_on_the_results": {"notes": ["Its formation energy is from hcp Y (space group P6_3/mmc, ferromagnetic in the lowest state that our search found in PBE0, unlike the real metal) and hcp Os (space group P6_3/mmc)."]}}, {"method": "r²SCAN0", "program": "our DFT code", "values": {"formation energy": -0.304}, "minus_measured": {"formation energy": -0.047}, "magnetic_order": "ferromagnetic", "vCPU_hours": 7.5, "longest_run": "Our DFT code, r²SCAN0 relaxation (12 atoms, 75 k-points, spin-polarised, 6 steps): 9.1 min on 16 vCPUs (AMD EPYC)", "notes_on_the_results": {"notes": ["Its formation energy is from hcp Y (space group P6_3/mmc, antiferromagnetic in the lowest state that our search found in r²SCAN0, unlike the real metal) and hcp Os (space group P6_3/mmc)."]}}, {"method": "r²SCANh", "program": "our DFT code", "values": {"formation energy": -0.319}, "minus_measured": {"formation energy": -0.062}, "magnetic_order": "ferromagnetic", "vCPU_hours": 4.5, "longest_run": "Our DFT code, r²SCANh relaxation (12 atoms, 75 k-points, spin-polarised, 5 steps): 4.5 min on 16 vCPUs (AMD EPYC)", "notes_on_the_results": {"notes": ["Its formation energy is from hcp Y (space group P6_3/mmc, ferromagnetic in the lowest state that our search found in r²SCANh, unlike the real metal; the moments lower it by about 75 meV per atom) and hcp Os (space group P6_3/mmc)."]}}, {"method": "HSE06, corrected for spin–orbit coupling", "program": "our DFT code", "structure_from": "HSE06", "spin_orbit_shift_from": {"formation energy": "r²SCAN+SOC in our DFT code"}, "values": {"formation energy": -0.3}, "minus_measured": {"formation energy": -0.043}, "vCPU_hours": 0.17, "longest_run": "Our DFT code, r²SCAN+SOC single point with density of states (12 atoms, 144 k-points, 1,152-point k-mesh for the density of states): 38 s on 16 vCPUs (AMD EPYC)", "notes_on_the_results": {"notes": ["Its formation energy is from hcp Y (space group P6_3/mmc, ferromagnetic in the lowest state that our search found in HSE06, unlike the real metal; the moments lower it by about 50 meV per atom) and hcp Os (space group P6_3/mmc)."]}}], "the RPA": [{"method": "RPA", "program": "VASP 6.6.1", "structure_from": "r²SCAN", "uncertainty_of_the_calculation": {"formation energy": 0.04, "cohesive energy": 0.42}, "notes": ["The RPA's orbitals, r²SCAN's and not PBEsol's, were chosen here partly because they matched measured energies and volumes slightly better, in tests that may have included this crystal."], "values": {"formation energy": -0.3, "cohesive energy": 7.51}, "minus_measured": {"formation energy": -0.04, "cohesive energy": 0.33}}]}, "without_a_value": [{"methods": ["HSE06 in VASP"], "why": "It gave no result. The cell is over our size limit for HSE06 in VASP, which counts its volume, electrons and k-points."}, {"methods": ["AM05 in VASP"], "why": "Our set-up doesn't run it."}, {"methods": ["optB88-vdW in VASP"], "why": "Our set-up doesn't run it."}, {"methods": ["r²SCAN-L in VASP"], "why": "Our set-up doesn't run it."}, {"methods": ["OFR2 in VASP"], "why": "Our set-up doesn't run it."}, {"methods": ["AFQMC on cohesion, on r²SCAN in our DFT code"], "why": "Our set-up doesn't run it: As it's set up here, AFQMC walks closed shells at one k-point, so it takes only an insulator without moments, and this crystal isn't one."}, {"methods": ["diffusion Monte Carlo on cohesion, on r²SCAN in our DFT code"], "why": "Our set-up doesn't run it: This tool has no energy for a free atom of Os."}], "notes_on_the_results": {"notes_on_several_methods": [{"methods": ["r²SCAN", "r²SCAN, corrected for spin–orbit coupling"], "note": "Its formation energy is from hcp Y (space group P6_3/mmc, ferromagnetic in r²SCAN, unlike the real metal; the moments lower it by about 40 meV per atom) and hcp Os (space group P6_3/mmc)."}]}}